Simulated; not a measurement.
{"formula": "CeRu2Si2", "space_group": "I4/mmm", "property": "stiffness", "units": {"elastic constant C₁₁": "GPa", "elastic constant C₁₂": "GPa", "elastic constant C₁₃": "GPa"}, "notes": ["The starting structure is a measured one from the Crystallography Open Database, with 5 atoms in the primitive cell.", "Each ground state has the lowest of a few collinear magnetic orders, which needn't be the real crystal's.", "A method without structure_from relaxed the crystal itself. Its time sums all of its runs on this crystal, with any search of magnetic orders. A method with structure_from starts from that ground state, whose runs its time leaves out, and so does one with relaxed_again_from, which then relaxes the crystal by its own method. Runs on elements and free atoms, which many crystals share, are mostly left out too. Machines differ, so like runs' times can differ severalfold. K-points are counted before symmetry."], "measured": [{"quantity": "elastic constant C₁₁", "value": 214.5, "conditions": "roughly, at 300 K", "source": "quoted by Saha et al., arXiv:cond-mat/0206167, 2002"}, {"quantity": "elastic constant C₁₂", "value": 67, "conditions": "roughly, at 300 K", "source": "quoted by Saha et al., arXiv:cond-mat/0206167, 2002"}, {"quantity": "elastic constant C₁₃", "value": 80.6, "conditions": "roughly, at 300 K", "source": "quoted by Saha et al., arXiv:cond-mat/0206167, 2002"}], "calculated": {"the local density approximation": [{"method": "LDA", "program": "our DFT code", "structure_from": "LDA", "calculation": "small strains", "values": {"elastic constant C₁₁": 268, "elastic constant C₁₂": 170, "elastic constant C₁₃": 104}, "minus_measured": {"elastic constant C₁₁": 54, "elastic constant C₁₂": 103, "elastic constant C₁₃": 23}, "vCPU_hours": 0.73, "longest_run": "Our DFT code, LDA relaxation in a fixed cell for the elastic constants (5 atoms, 16×16×16 k-mesh, 5 steps): 58 s on 16 vCPUs (AMD EPYC)"}], "GGAs": [{"method": "AM05", "program": "VASP 6.6.1", "structure_from": "AM05", "calculation": "small strains", "values": {"elastic constant C₁₁": 261, "elastic constant C₁₂": 159, "elastic constant C₁₃": 100}, "minus_measured": {"elastic constant C₁₁": 46, "elastic constant C₁₂": 92, "elastic constant C₁₃": 19}}, {"method": "BLYP", "program": "our DFT code", "structure_from": "BLYP", "calculation": "small strains", "magnetic_order_of_its_ground_state": "ferromagnetic, undecided", "values": {"elastic constant C₁₁": 206, "elastic constant C₁₂": 103, "elastic constant C₁₃": 50.8}, "minus_measured": {"elastic constant C₁₁": -8, "elastic constant C₁₂": 36, "elastic constant C₁₃": -29.8}, "vCPU_hours": 4.3, "longest_run": "Our DFT code, BLYP relaxation in a fixed cell for the elastic constants (5 atoms, 16×16×16 k-mesh, spin-polarised, 5 steps): 8.0 min on 16 vCPUs (AMD EPYC)"}], "GGAs with dispersion forces": [{"method": "BEEF-vdW", "program": "VASP 6.6.1", "structure_from": "BEEF-vdW", "calculation": "small strains", "values": {"elastic constant C₁₁": 243, "elastic constant C₁₂": 130, "elastic constant C₁₃": 82.1}, "minus_measured": {"elastic constant C₁₁": 28, "elastic constant C₁₂": 63, "elastic constant C₁₃": 1.5}}, {"method": "optB88-vdW", "program": "VASP 6.6.1", "structure_from": "optB88-vdW", "calculation": "small strains", "values": {"elastic constant C₁₁": 243, "elastic constant C₁₂": 138, "elastic constant C₁₃": 83.7}, "minus_measured": {"elastic constant C₁₁": 28, "elastic constant C₁₂": 71, "elastic constant C₁₃": 3.1}}, {"method": "rev-vdW-DF2", "program": "VASP 6.6.1", "structure_from": "rev-vdW-DF2", "calculation": "small strains", "values": {"elastic constant C₁₁": 250, "elastic constant C₁₂": 147, "elastic constant C₁₃": 91.0}, "minus_measured": {"elastic constant C₁₁": 36, "elastic constant C₁₂": 80, "elastic constant C₁₃": 10.4}}, {"method": "rVV10", "program": "VASP 6.6.1", "structure_from": "rVV10", "calculation": "small strains", "values": {"elastic constant C₁₁": 239, "elastic constant C₁₂": 128, "elastic constant C₁₃": 83.6}, "minus_measured": {"elastic constant C₁₁": 24, "elastic constant C₁₂": 61, "elastic constant C₁₃": 3.0}}, {"method": "vdW-DF-cx", "program": "VASP 6.6.1", "structure_from": "vdW-DF-cx", "calculation": "small strains", "values": {"elastic constant C₁₁": 256, "elastic constant C₁₂": 155, "elastic constant C₁₃": 97.6}, "minus_measured": {"elastic constant C₁₁": 42, "elastic constant C₁₂": 88, "elastic constant C₁₃": 17.0}}], "meta-GGAs": [{"method": "OFR2", "program": "VASP 6.6.1", "structure_from": "OFR2", "calculation": "small strains", "values": {"elastic constant C₁₁": 266, "elastic constant C₁₂": 150, "elastic constant C₁₃": 90.1}, "minus_measured": {"elastic constant C₁₁": 52, "elastic constant C₁₂": 83, "elastic constant C₁₃": 9.5}}], "hybrid functionals": []}, "without_a_value": [{"methods": ["small strains, on r²SCAN in our DFT code", "small strains, on r²SCAN+rVV10 in our DFT code", "small strains, on r²SCAN+D3 in our DFT code", "small strains, on MS2 in VASP"], "why": "It ran, and gave no value of this that we count. Its report says: Stiffness: no reliable result. The energy jumps in a strained cell, as it does where the electrons end in another state, so the stresses give no reliable elastic constants."}, {"methods": ["small strains, on PBEsol in our DFT code"], "why": "It ran, and gave no value of this that we count. Its report says: Stiffness: no reliable result. A strained cell lies 0.7 meV per atom lower than it would if its stress were linear in the strain, so the stresses give no reliable elastic constants. That can happen where a strain lets an open shell's orbitals or spins settle into another state, or where the crystal is near an instability."}, {"methods": ["small strains, on RPBE in our DFT code"], "why": "It ran, and gave no value of this that we count. Its report says: Stiffness: no reliable result. A strained cell lies 3.6 meV per atom higher than it would if its stress were linear in the strain, so the stresses give no reliable elastic constants. That can happen where a strain lets an open shell's orbitals or spins settle into another state, or where the crystal is near an instability."}, {"methods": ["small strains, on revPBE in our DFT code"], "why": "It ran, and gave no value of this that we count. Its report says: Stiffness: no reliable result. A strained cell lies 2.5 meV per atom lower than it would if its stress were linear in the strain, so the stresses give no reliable elastic constants. That can happen where a strain lets an open shell's orbitals or spins settle into another state, or where the crystal is near an instability."}, {"methods": ["small strains, on revPBE+D3 in our DFT code"], "why": "It ran, and gave no value of this that we count. Its report says: Stiffness: no reliable result. A strained cell lies 0.8 meV per atom lower than it would if its stress were linear in the strain, so the stresses give no reliable elastic constants. That can happen where a strain lets an open shell's orbitals or spins settle into another state, or where the crystal is near an instability."}, {"methods": ["small strains, on r²SCAN+D4 in our DFT code"], "why": "It ran, and gave no value of this that we count. Its report says: Stiffness: no reliable result. A strained cell lies 5.7 meV per atom higher than it would if its stress were linear in the strain, so the stresses give no reliable elastic constants. That can happen where a strain lets an open shell's orbitals or spins settle into another state, or where the crystal is near an instability."}, {"methods": ["small strains, on vdW-DF2 in VASP", "small strains, on revTPSS in VASP"], "why": "It ran, and gave no value of this that we count. Its report says: Stiffness: no result. A strained cell's calculation didn't finish."}, {"methods": ["small strains, on optB86b-vdW in VASP", "small strains, on vdW-DF3-opt2 in VASP", "small strains, on LAK in VASP"], "why": "Our set-up doesn't run it: It has no ground state to start from. The electrons settled in another state when the bands were calculated."}, {"methods": ["small strains, on r²SCAN in VASP"], "why": "It ran, and gave no value of this that we count. Its report says: Stiffness: no reliable result. A strained cell lies 0.7 meV per atom higher than it would if its stress were linear in the strain, so the stresses give no reliable elastic constants. That can happen where a strain lets an open shell's orbitals or spins settle into another state, or where the crystal is near an instability."}, {"methods": ["small strains, on PBE in our DFT code"], "why": "It ran, and gave no value of this that we count. Its report says: Stiffness: no reliable result. A strained cell lies 2.2 meV per atom lower than it would if its stress were linear in the strain, so the stresses give no reliable elastic constants. That can happen where a strain lets an open shell's orbitals or spins settle into another state, or where the crystal is near an instability."}, {"methods": ["small strains, on PBE+D3 in our DFT code"], "why": "It ran, and gave no value of this that we count. Its report says: Stiffness: no reliable result. A strained cell lies 1.1 meV per atom lower than it would if its stress were linear in the strain, so the stresses give no reliable elastic constants. That can happen where a strain lets an open shell's orbitals or spins settle into another state, or where the crystal is near an instability."}, {"methods": ["small strains in HSE06, on HSE06 in our DFT code"], "why": "It ran, and gave no value of this that we count. Its report says: There are no reliable elastic constants in HSE06. A cell's moments in r²SCAN differ between the two k-meshes, so it can't correct for the coarse k-mesh."}, {"methods": ["small strains in HSE06, on HSE06+D3 in our DFT code"], "why": "It ran, and gave no value of this that we count. Its report says: There are no reliable elastic constants in HSE06+D3. A cell's moments in r²SCAN differ between the two k-meshes, so it can't correct for the coarse k-mesh."}, {"methods": ["small strains in a hybrid, on PBE0 in our DFT code"], "why": "It ran, and gave no value of this that we count. Its report says: There are no elastic constants in PBE0. It has moments and next to no gap there, and r²SCAN doesn't end in one state on the two k-meshes, so it can't correct for the coarse one."}, {"methods": ["small strains in a hybrid, on B3LYP in our DFT code"], "why": "It ran, and gave no value of this that we count. Its report says: There are no reliable elastic constants in B3LYP. A cell's moments in r²SCAN differ between the two k-meshes, so it can't correct for the coarse k-mesh."}, {"methods": ["small strains in a hybrid, on r²SCANh in our DFT code"], "why": "It ran, and gave no value of this that we count. Its report says: There are no elastic constants in r²SCANh. It has moments and next to no gap there, and r²SCAN doesn't end in one state on the two k-meshes, so it can't correct for the coarse one."}, {"methods": ["small strains in a hybrid, on r²SCAN0 in our DFT code"], "why": "It ran, and gave no value of this that we count. Its report says: There are no reliable elastic constants in r²SCAN0. A cell's moments in r²SCAN differ between the two k-meshes, so it can't correct for the coarse k-mesh."}, {"methods": ["small strains, on SCAN in VASP"], "why": "It ran, and gave no value of this that we count. Its report says: Stiffness: no reliable result. A strained cell lies 0.8 meV per atom higher than it would if its stress were linear in the strain, so the stresses give no reliable elastic constants. That can happen where a strain lets an open shell's orbitals or spins settle into another state, or where the crystal is near an instability."}]}